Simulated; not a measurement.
{"formula": "Pt", "space_group": "Fm-3m", "property": "magnetic order and moments", "units": {}, "notes": ["The measured volume is a single paper's, mostly at room temperature, and other papers' can differ from it by 1 or 2%.", "The starting structure is a measured one from the Crystallography Open Database, with 1 atom in the primitive cell.", "Each ground state has the lowest of a few collinear magnetic orders, which needn't be the real crystal's.", "A method without structure_from relaxed the crystal itself. Its time sums all of its runs on this crystal, with any search of magnetic orders. A method with structure_from starts from that ground state, whose runs its time leaves out, and so does one with relaxed_again_from, which then relaxes the crystal by its own method. Runs on elements and free atoms, which many crystals share, are mostly left out too. Machines differ, so like runs' times can differ severalfold. K-points are counted before symmetry."], "measured": [{"quantity": "magnetic order", "value": "none", "conditions": "at any temperature", "source": "quoted by Finazzi et al., Scientific Reports, 2018"}], "calculated": {"the local density approximation": [{"method": "LDA, among collinear orders", "program": "our DFT code", "values": {"magnetic order": "none"}, "volume_above_measured_percent": -2.1, "vCPU_hours": 0.026, "longest_run": "Our DFT code, LDA single point (2 atoms, 2,048 k-points, spin-polarised, light settings): 5 s on 4 vCPUs (Intel Xeon)"}], "GGAs": [{"method": "AM05, among collinear orders", "program": "VASP 6.6.1", "values": {"magnetic order": "none"}, "volume_above_measured_percent": -1.0}, {"method": "BLYP, among collinear orders", "program": "our DFT code", "values": {"magnetic order": "none"}, "volume_above_measured_percent": 10.3, "vCPU_hours": 0.024, "longest_run": "Our DFT code, BLYP single point (2 atoms, 1,728 k-points, spin-polarised, light settings): 5 s on 4 vCPUs (AMD EPYC)"}, {"method": "PBE, among collinear orders", "program": "our DFT code", "values": {"magnetic order": "none"}, "volume_above_measured_percent": 3.7, "vCPU_hours": 0.022, "longest_run": "Our DFT code, PBE single point (2 atoms, 1,728 k-points, spin-polarised, light settings): 4 s on 4 vCPUs (AMD EPYC)"}, {"method": "PBEsol, among collinear orders", "program": "our DFT code", "values": {"magnetic order": "none"}, "volume_above_measured_percent": -0.3, "vCPU_hours": 0.021, "longest_run": "Our DFT code, PBEsol single point (2 atoms, 2,048 k-points, spin-polarised, light settings): 4 s on 4 vCPUs (AMD EPYC)"}, {"method": "revPBE, among collinear orders", "program": "our DFT code", "values": {"magnetic order": "none"}, "volume_above_measured_percent": 5.0, "vCPU_hours": 0.021, "longest_run": "Our DFT code, revPBE single point (2 atoms, 1,728 k-points, spin-polarised, light settings): 4 s on 4 vCPUs (AMD EPYC)"}, {"method": "RPBE, among collinear orders", "program": "our DFT code", "values": {"magnetic order": "none"}, "volume_above_measured_percent": 5.5, "vCPU_hours": 0.021, "longest_run": "Our DFT code, RPBE relaxation (1 atom, 23×23×23 k-mesh, 4 steps): 4 s on 4 vCPUs (AMD EPYC)"}], "GGAs with dispersion forces": [{"method": "BEEF-vdW, among collinear orders", "program": "VASP 6.6.1", "qualified_as": {"magnetic order": "undecided"}, "values": {"magnetic order": "ferromagnetic"}, "volume_above_measured_percent": 5.9}, {"method": "optB86b-vdW, among collinear orders", "program": "VASP 6.6.1", "values": {"magnetic order": "none"}, "volume_above_measured_percent": 1.9}, {"method": "optB88-vdW, among collinear orders", "program": "VASP 6.6.1", "values": {"magnetic order": "none"}, "volume_above_measured_percent": 4.3}, {"method": "PBE+D3, among collinear orders", "program": "our DFT code", "values": {"magnetic order": "none"}, "volume_above_measured_percent": 0.5, "vCPU_hours": 0.023, "longest_run": "Our DFT code, PBE+D3 single point (2 atoms, 1,728 k-points, spin-polarised, light settings): 4 s on 4 vCPUs (AMD EPYC)"}, {"method": "rev-vdW-DF2, among collinear orders", "program": "VASP 6.6.1", "values": {"magnetic order": "none"}, "volume_above_measured_percent": 2.2}, {"method": "revPBE+D3, among collinear orders", "program": "our DFT code", "values": {"magnetic order": "none"}, "volume_above_measured_percent": -1.2, "vCPU_hours": 0.022, "longest_run": "Our DFT code, revPBE+D3 single point (2 atoms, 2,048 k-points, spin-polarised, light settings): 4 s on 4 vCPUs (AMD EPYC)"}, {"method": "rVV10, among collinear orders", "program": "VASP 6.6.1", "values": {"magnetic order": "none"}, "volume_above_measured_percent": 7.5}, {"method": "vdW-DF-cx, among collinear orders", "program": "VASP 6.6.1", "values": {"magnetic order": "none"}, "volume_above_measured_percent": 0.4}, {"method": "vdW-DF2, among collinear orders", "program": "VASP 6.6.1", "values": {"magnetic order": "none"}, "volume_above_measured_percent": 15.3}, {"method": "vdW-DF3-opt2, among collinear orders", "program": "VASP 6.6.1", "values": {"magnetic order": "none"}, "volume_above_measured_percent": 1.9}], "meta-GGAs": [{"method": "LAK, among collinear orders", "program": "VASP 6.6.1", "values": {"magnetic order": "ferromagnetic"}, "volume_above_measured_percent": 7.2}, {"method": "MS2, among collinear orders", "program": "VASP 6.6.1", "values": {"magnetic order": "none"}, "volume_above_measured_percent": -1.1}, {"method": "OFR2, among collinear orders", "program": "VASP 6.6.1", "values": {"magnetic order": "none"}, "volume_above_measured_percent": 0.1}, {"method": "revTPSS, among collinear orders", "program": "VASP 6.6.1", "values": {"magnetic order": "none"}, "volume_above_measured_percent": -0.5}, {"method": "r²SCAN+D3, among collinear orders", "program": "our DFT code", "values": {"magnetic order": "none"}, "volume_above_measured_percent": 0.0, "vCPU_hours": 0.044, "longest_run": "Our DFT code, r²SCAN+D3 single point (2 atoms, 2,048 k-points, spin-polarised, light settings): 8 s on 4 vCPUs (AMD EPYC)"}, {"method": "r²SCAN+D4, among collinear orders", "program": "our DFT code", "values": {"magnetic order": "none"}, "volume_above_measured_percent": 0.6, "vCPU_hours": 0.047, "longest_run": "Our DFT code, r²SCAN+D4 single point (2 atoms, 1,728 k-points, spin-polarised, light settings): 10 s on 4 vCPUs (AMD EPYC)"}, {"method": "r²SCAN+rVV10, among collinear orders", "program": "our DFT code", "values": {"magnetic order": "none"}, "volume_above_measured_percent": 0.2, "vCPU_hours": 0.054, "longest_run": "Our DFT code, r²SCAN+rVV10 single point (2 atoms, 2,048 k-points, spin-polarised, light settings): 10 s on 4 vCPUs (Intel Xeon)"}, {"method": "r²SCAN, among collinear orders", "program": "our DFT code", "values": {"magnetic order": "none"}, "volume_above_measured_percent": 1.4, "vCPU_hours": 0.056, "longest_run": "Our DFT code, r²SCAN single point (2 atoms, 1,728 k-points, spin-polarised, light settings): 12 s on 4 vCPUs (Intel Xeon)"}, {"method": "r²SCAN, among collinear orders", "program": "VASP 6.6.1", "values": {"magnetic order": "none"}, "volume_above_measured_percent": 1.4}, {"method": "SCAN, among collinear orders", "program": "VASP 6.6.1", "qualified_as": {"magnetic order": "undecided"}, "values": {"magnetic order": "ferromagnetic"}, "volume_above_measured_percent": -0.7}], "hybrid functionals": [{"method": "B3LYP, among a few collinear orders from r²SCAN's search", "program": "our DFT code", "qualified_as": {"magnetic order": "its energy against the other sort of order wasn't established"}, "values": {"magnetic order": "ferromagnetic"}, "volume_above_measured_percent": 6.8, "vCPU_hours": 2.0, "longest_run": "Our DFT code, B3LYP relaxation (1 atom, 14×14×14 k-mesh, spin-polarised, 5 steps): 2.7 min on 16 vCPUs (AMD EPYC)"}, {"method": "HSE06+D3, among a few collinear orders from r²SCAN's search", "program": "our DFT code", "qualified_as": {"magnetic order": "its energy against the other sort of order wasn't established"}, "values": {"magnetic order": "ferromagnetic"}, "volume_above_measured_percent": -3.0, "vCPU_hours": 1.4, "longest_run": "Our DFT code, HSE06+D3 relaxation (1 atom, 14×14×14 k-mesh, spin-polarised, 5 steps): 2.3 min on 16 vCPUs (AMD EPYC)"}, {"method": "HSE06, among a few collinear orders from r²SCAN's search", "program": "our DFT code", "qualified_as": {"magnetic order": "its energy against the other sort of order wasn't established"}, "values": {"magnetic order": "ferromagnetic"}, "volume_above_measured_percent": 0.9, "vCPU_hours": 1.1, "longest_run": "Our DFT code, HSE06 relaxation (1 atom, 14×14×14 k-mesh, spin-polarised, 4 steps): 2.5 min on 16 vCPUs (Intel Xeon)"}, {"method": "HSEsol, among a few collinear orders from r²SCAN's search", "program": "our DFT code", "qualified_as": {"magnetic order": "its energy against the other sort of order wasn't established"}, "values": {"magnetic order": "ferromagnetic"}, "volume_above_measured_percent": -1.4, "vCPU_hours": 2.3, "longest_run": "Our DFT code, HSEsol relaxation (1 atom, 14×14×14 k-mesh, spin-polarised, 5 steps): 4.5 min on 16 vCPUs (Intel Xeon)"}, {"method": "PBE0, among a few collinear orders from r²SCAN's search", "program": "our DFT code", "qualified_as": {"magnetic order": "its energy against the other sort of order wasn't established"}, "values": {"magnetic order": "ferromagnetic"}, "volume_above_measured_percent": 1.1, "vCPU_hours": 2.5, "longest_run": "Our DFT code, PBE0 relaxation (1 atom, 14×14×14 k-mesh, spin-polarised, 4 steps): 5.0 min on 16 vCPUs (Intel Xeon)"}, {"method": "r²SCANh, among a few collinear orders from r²SCAN's search", "program": "our DFT code", "qualified_as": {"magnetic order": "its energy against the other sort of order wasn't established"}, "values": {"magnetic order": "ferromagnetic"}, "volume_above_measured_percent": 1.0, "vCPU_hours": 1.3, "longest_run": "Our DFT code, r²SCANh relaxation (1 atom, 14×14×14 k-mesh, spin-polarised, 4 steps): 2.4 min on 16 vCPUs (AMD EPYC)"}]}, "without_a_value": [{"methods": ["r²SCAN0 in our DFT code"], "why": "It gave no result. The electrons lost their state as the crystal relaxed in r²SCAN0."}]}